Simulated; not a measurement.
{"formula": "Gd2O3", "space_group": "Ia-3", "property": "cell", "units": {"volume": "Å³ per atom", "a": "Å"}, "notes": ["The measured volume is a single paper's, mostly at room temperature, and other papers' can differ from it by 1 or 2%.", "A calculated cell leaves out zero-point and thermal expansion, unless its method names them.", "The starting structure is a measured one from the Crystallography Open Database, with 40 atoms in the primitive cell.", "Each ground state has the lowest of a few collinear magnetic orders, which needn't be the real crystal's.", "A method without structure_from relaxed the crystal itself. Its time sums all of its runs on this crystal, with any search of magnetic orders. A method with structure_from starts from that ground state, whose runs its time leaves out, and so does one with relaxed_again_from, which then relaxes the crystal by its own method. Runs on elements and free atoms, which many crystals share, are mostly left out too. Machines differ, so like runs' times can differ severalfold. K-points are counted before symmetry."], "measured": [{"quantity": "volume", "value": 15.79, "conditions": "at 293 K", "source": "Delacotte et al., Chemistry of Materials, 2022; COD 4004084"}, {"quantity": "a", "value": 10.811, "conditions": "at 293 K", "source": "Delacotte et al., Chemistry of Materials, 2022; COD 4004084"}], "calculated": {"the local density approximation": [{"method": "LDA", "program": "our DFT code", "values": {"volume": 14.98, "a": 10.622}, "minus_measured": {"volume": -0.81, "a": -0.189}, "volume_above_measured_percent": -5.2, "magnetic_order": "ferrimagnetic", "vCPU_hours": 7.0, "longest_run": "Our DFT code, LDA single point with band energies (40 atoms, 4×4×4 k-mesh, bands at 65 k-points, spin-polarised): 2.9 min on 16 vCPUs (Intel Xeon)"}], "GGAs": [{"method": "AM05", "program": "VASP 6.6.1", "values": {"volume": 15.48, "a": 10.739}, "minus_measured": {"volume": -0.31, "a": -0.072}, "volume_above_measured_percent": -2.0, "magnetic_order": "ferrimagnetic"}, {"method": "BLYP", "program": "our DFT code", "values": {"volume": 16.48, "a": 10.966}, "minus_measured": {"volume": 0.69, "a": 0.155}, "volume_above_measured_percent": 4.3, "magnetic_order": "ferrimagnetic, undecided", "vCPU_hours": 6.7, "longest_run": "Our DFT code, BLYP single point with band energies (40 atoms, 4×4×4 k-mesh, bands at 65 k-points, spin-polarised): 2.2 min on 16 vCPUs (AMD EPYC)"}, {"method": "PBE", "program": "VASP 6.6.1", "values": {"volume": 16.0, "a": 10.858}, "minus_measured": {"volume": 0.21, "a": 0.047}, "volume_above_measured_percent": 1.3, "magnetic_order": "ferrimagnetic"}, {"method": "PBE", "program": "our DFT code", "values": {"volume": 15.98, "a": 10.853}, "minus_measured": {"volume": 0.19, "a": 0.042}, "volume_above_measured_percent": 1.2, "magnetic_order": "ferrimagnetic, undecided", "vCPU_hours": 5.9, "longest_run": "Our DFT code, PBE single point (40 atoms, 3×3×3 k-mesh, spin-polarised, light settings): 89 s on 16 vCPUs (Intel Xeon)"}, {"method": "PBEsol", "program": "our DFT code", "values": {"volume": 15.4, "a": 10.721}, "minus_measured": {"volume": -0.39, "a": -0.09}, "volume_above_measured_percent": -2.5, "magnetic_order": "ferrimagnetic, undecided", "vCPU_hours": 6.9, "longest_run": "Our DFT code, PBEsol single point (40 atoms, 3×3×3 k-mesh, spin-polarised, light settings): 2.2 min on 4 vCPUs (Intel Xeon)"}, {"method": "PBEsol", "program": "VASP 6.6.1", "values": {"volume": 15.42, "a": 10.724}, "minus_measured": {"volume": -0.37, "a": -0.087}, "volume_above_measured_percent": -2.4, "magnetic_order": "ferrimagnetic"}, {"method": "revPBE", "program": "our DFT code", "values": {"volume": 16.29, "a": 10.923}, "minus_measured": {"volume": 0.5, "a": 0.112}, "volume_above_measured_percent": 3.1, "magnetic_order": "ferrimagnetic, undecided", "vCPU_hours": 6.8, "longest_run": "Our DFT code, revPBE single point (40 atoms, 3×3×3 k-mesh, spin-polarised, light settings): 1.9 min on 16 vCPUs (AMD EPYC)"}, {"method": "RPBE", "program": "our DFT code", "values": {"volume": 16.41, "a": 10.949}, "minus_measured": {"volume": 0.62, "a": 0.138}, "volume_above_measured_percent": 3.9, "magnetic_order": "ferrimagnetic, undecided", "vCPU_hours": 7.6, "longest_run": "Our DFT code, RPBE single point with band energies (40 atoms, 4×4×4 k-mesh, bands at 65 k-points, spin-polarised): 3.5 min on 16 vCPUs (AMD EPYC)"}], "GGAs with dispersion forces": [{"method": "BEEF-vdW", "program": "VASP 6.6.1", "values": {"volume": 16.28, "a": 10.92}, "minus_measured": {"volume": 0.49, "a": 0.109}, "volume_above_measured_percent": 3.1, "magnetic_order": "ferrimagnetic"}, {"method": "optB86b-vdW", "program": "VASP 6.6.1", "values": {"volume": 15.7, "a": 10.79}, "minus_measured": {"volume": -0.09, "a": -0.021}, "volume_above_measured_percent": -0.6, "magnetic_order": "ferrimagnetic"}, {"method": "optB88-vdW", "program": "VASP 6.6.1", "values": {"volume": 15.86, "a": 10.826}, "minus_measured": {"volume": 0.07, "a": 0.015}, "volume_above_measured_percent": 0.4, "magnetic_order": "ferrimagnetic"}, {"method": "PBE+D3", "program": "our DFT code", "values": {"volume": 15.66, "a": 10.78}, "minus_measured": {"volume": -0.13, "a": -0.031}, "volume_above_measured_percent": -0.9, "magnetic_order": "ferrimagnetic, undecided", "vCPU_hours": 6.4, "longest_run": "Our DFT code, PBE+D3 single point (40 atoms, 3×3×3 k-mesh, spin-polarised, light settings): 1.7 min on 16 vCPUs (AMD EPYC)"}, {"method": "rev-vdW-DF2", "program": "VASP 6.6.1", "values": {"volume": 15.75, "a": 10.801}, "minus_measured": {"volume": -0.04, "a": -0.01}, "volume_above_measured_percent": -0.3, "magnetic_order": "ferrimagnetic"}, {"method": "revPBE+D3", "program": "our DFT code", "values": {"volume": 15.67, "a": 10.782}, "minus_measured": {"volume": -0.12, "a": -0.029}, "volume_above_measured_percent": -0.8, "magnetic_order": "ferrimagnetic, undecided", "vCPU_hours": 6.3, "longest_run": "Our DFT code, revPBE+D3 single point with band energies (40 atoms, 4×4×4 k-mesh, bands at 65 k-points, spin-polarised): 1.8 min on 16 vCPUs (AMD EPYC)"}, {"method": "rVV10", "program": "VASP 6.6.1", "values": {"volume": 16.14, "a": 10.888}, "minus_measured": {"volume": 0.35, "a": 0.077}, "volume_above_measured_percent": 2.2, "magnetic_order": "ferrimagnetic"}, {"method": "vdW-DF-cx", "program": "VASP 6.6.1", "values": {"volume": 15.56, "a": 10.758}, "minus_measured": {"volume": -0.23, "a": -0.053}, "volume_above_measured_percent": -1.5, "magnetic_order": "ferrimagnetic"}, {"method": "vdW-DF2", "program": "VASP 6.6.1", "values": {"volume": 16.83, "a": 11.043}, "minus_measured": {"volume": 1.04, "a": 0.232}, "volume_above_measured_percent": 6.6, "magnetic_order": "ferrimagnetic"}, {"method": "vdW-DF3-opt2", "program": "VASP 6.6.1", "values": {"volume": 15.69, "a": 10.787}, "minus_measured": {"volume": -0.1, "a": -0.024}, "volume_above_measured_percent": -0.7, "magnetic_order": "ferrimagnetic"}], "meta-GGAs": [{"method": "LAK", "program": "VASP 6.6.1", "values": {"volume": 16.2, "a": 10.903}, "minus_measured": {"volume": 0.41, "a": 0.092}, "volume_above_measured_percent": 2.6, "magnetic_order": "ferrimagnetic"}, {"method": "r²SCAN", "program": "our DFT code", "values": {"volume": 15.75, "a": 10.801}, "minus_measured": {"volume": -0.04, "a": -0.01}, "volume_above_measured_percent": -0.3, "magnetic_order": "ferrimagnetic, undecided", "vCPU_hours": 6.4, "longest_run": "Our DFT code, r²SCAN single point (40 atoms, 3×3×3 k-mesh, spin-polarised, light settings): 2.6 min on 16 vCPUs (Intel Xeon)"}, {"method": "r²SCAN", "program": "VASP 6.6.1", "values": {"volume": 15.75, "a": 10.801}, "minus_measured": {"volume": -0.04, "a": -0.01}, "volume_above_measured_percent": -0.3, "magnetic_order": "ferrimagnetic"}, {"method": "r²SCAN+D3", "program": "our DFT code", "values": {"volume": 15.61, "a": 10.768}, "minus_measured": {"volume": -0.18, "a": -0.043}, "volume_above_measured_percent": -1.2, "magnetic_order": "ferrimagnetic, undecided", "vCPU_hours": 8.3, "longest_run": "Our DFT code, r²SCAN+D3 single point (40 atoms, 4×4×4 k-mesh, spin-polarised): 3.6 min on 16 vCPUs (Intel Xeon)"}, {"method": "r²SCAN+D4", "program": "our DFT code", "values": {"volume": 15.64, "a": 10.777}, "minus_measured": {"volume": -0.15, "a": -0.034}, "volume_above_measured_percent": -1.0, "magnetic_order": "ferrimagnetic, undecided", "vCPU_hours": 7.5, "longest_run": "Our DFT code, r²SCAN+D4 single point (40 atoms, 3×3×3 k-mesh, spin-polarised, light settings): 2.1 min on 16 vCPUs (Intel Xeon)"}, {"method": "r²SCAN+rVV10", "program": "our DFT code", "values": {"volume": 15.61, "a": 10.768}, "minus_measured": {"volume": -0.18, "a": -0.043}, "volume_above_measured_percent": -1.2, "magnetic_order": "ferrimagnetic, undecided", "vCPU_hours": 8.6, "longest_run": "Our DFT code, r²SCAN+rVV10 single point (40 atoms, 3×3×3 k-mesh, spin-polarised, light settings): 2.6 min on 16 vCPUs (Intel Xeon)"}], "hybrid functionals": [{"method": "B3LYP", "program": "our DFT code", "values": {"volume": 16.17, "a": 10.897}, "minus_measured": {"volume": 0.38, "a": 0.086}, "volume_above_measured_percent": 2.4, "magnetic_order": "ferrimagnetic, undecided", "vCPU_hours": 17, "longest_run": "Our DFT code, B3LYP single point (40 atoms, 2×2×2 k-mesh, spin-polarised): 6.8 min on 32 vCPUs (AMD EPYC)"}, {"method": "HSE06", "program": "our DFT code", "values": {"volume": 15.76, "a": 10.802}, "minus_measured": {"volume": -0.03, "a": -0.009}, "volume_above_measured_percent": -0.2, "magnetic_order": "ferrimagnetic, undecided", "vCPU_hours": 16, "longest_run": "Our DFT code, HSE06 single point (40 atoms, 2×2×2 k-mesh, spin-polarised): 8.7 min on 32 vCPUs (Intel Xeon)"}, {"method": "HSE06+D3", "program": "our DFT code", "values": {"volume": 15.34, "a": 10.707}, "minus_measured": {"volume": -0.45, "a": -0.104}, "volume_above_measured_percent": -2.9, "magnetic_order": "ferrimagnetic, undecided", "vCPU_hours": 18, "longest_run": "Our DFT code, HSE06+D3 single point (40 atoms, 2×2×2 k-mesh, spin-polarised): 4.8 min on 32 vCPUs (AMD EPYC)"}, {"method": "HSEsol", "program": "our DFT code", "values": {"volume": 15.38, "a": 10.716}, "minus_measured": {"volume": -0.41, "a": -0.095}, "volume_above_measured_percent": -2.6, "magnetic_order": "ferrimagnetic, undecided", "vCPU_hours": 29, "longest_run": "Our DFT code, HSEsol relaxation (40 atoms, 2×2×2 k-mesh, spin-polarised, 7 steps): 16 min on 32 vCPUs (AMD EPYC)"}, {"method": "PBE0", "program": "our DFT code", "values": {"volume": 15.76, "a": 10.804}, "minus_measured": {"volume": -0.03, "a": -0.007}, "volume_above_measured_percent": -0.2, "magnetic_order": "ferrimagnetic, undecided", "vCPU_hours": 15, "longest_run": "Our DFT code, PBE0 single point (40 atoms, 2×2×2 k-mesh, spin-polarised): 5.2 min on 32 vCPUs (AMD EPYC)"}, {"method": "r²SCAN0", "program": "our DFT code", "values": {"volume": 15.68, "a": 10.785}, "minus_measured": {"volume": -0.11, "a": -0.026}, "volume_above_measured_percent": -0.7, "magnetic_order": "ferrimagnetic, undecided", "vCPU_hours": 15, "longest_run": "Our DFT code, r²SCAN0 single point (40 atoms, 2×2×2 k-mesh, spin-polarised): 4.3 min on 32 vCPUs (AMD EPYC)"}, {"method": "r²SCANh", "program": "our DFT code", "values": {"volume": 15.72, "a": 10.793}, "minus_measured": {"volume": -0.07, "a": -0.018}, "volume_above_measured_percent": -0.5, "magnetic_order": "ferrimagnetic, undecided", "vCPU_hours": 14, "longest_run": "Our DFT code, r²SCANh single point (40 atoms, 2×2×2 k-mesh, spin-polarised): 5.5 min on 32 vCPUs (AMD EPYC)"}]}, "without_a_value": [{"methods": ["r²SCAN in ABINIT"], "why": "It gave no result. Our own script stopped ABINIT's run of band energies, because its log had been silent for 30 minutes. But ABINIT logs only the first k-point of such a run, so it was probably still working. That is listed as an error, though the stop was ours."}, {"methods": ["SCAN in VASP"], "why": "Our set-up doesn't run it."}, {"methods": ["revTPSS in VASP"], "why": "Our set-up doesn't run it."}, {"methods": ["MS2 in VASP"], "why": "Our set-up doesn't run it."}, {"methods": ["r²SCAN-L in VASP"], "why": "Our set-up doesn't run it."}, {"methods": ["OFR2 in VASP"], "why": "Our set-up doesn't run it."}]}